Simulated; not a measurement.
{"formula": "K2ZnSn2Se6", "space_group": "P4/ncc", "property": "cell", "units": {"volume": "Å³ per atom", "a": "Å", "c": "Å"}, "notes": ["The measured volume is a single paper's, mostly at room temperature, and other papers' can differ from it by 1 or 2%.", "A calculated cell leaves out zero-point and thermal expansion, unless its method names them.", "The starting structure is a measured one from the Crystallography Open Database, with 44 atoms in the primitive cell.", "A method without structure_from relaxed the crystal itself. Its time sums all of its runs on this crystal, with any search of magnetic orders. A method with structure_from starts from that ground state, whose runs its time leaves out, and so does one with relaxed_again_from, which then relaxes the crystal by its own method. Runs on elements and free atoms, which many crystals share, are mostly left out too. Machines differ, so like runs' times can differ severalfold. K-points are counted before symmetry."], "measured": [{"quantity": "volume", "value": 29.55, "conditions": "at an unlisted temperature", "source": "Zhou et al., Dalton Transactions, 2016; COD 7038846"}, {"quantity": "a", "value": 8.151, "conditions": "at an unlisted temperature", "source": "Zhou et al., Dalton Transactions, 2016; COD 7038846"}, {"quantity": "c", "value": 19.57, "conditions": "at an unlisted temperature", "source": "Zhou et al., Dalton Transactions, 2016; COD 7038846"}], "calculated": {"the local density approximation": [{"method": "LDA", "program": "our DFT code", "values": {"volume": 27.53, "a": 7.939, "c": 19.223}, "minus_measured": {"volume": -2.02, "a": -0.212, "c": -0.347}, "volume_above_measured_percent": -6.8, "vCPU_hours": 0.62, "longest_run": "Our DFT code, LDA single point (44 atoms, 8 k-points, spin-polarised): 66 s on 4 vCPUs (AMD EPYC)"}], "GGAs": [{"method": "AM05", "program": "VASP 6.6.1", "values": {"volume": 31.12, "a": 8.361, "c": 19.585}, "minus_measured": {"volume": 1.57, "a": 0.21, "c": 0.015}, "volume_above_measured_percent": 5.3}, {"method": "BLYP", "program": "our DFT code", "caution": "Some of these results are doubtful; see the notes after them.", "values": {"volume": 35.91, "a": 8.795, "c": 20.431}, "minus_measured": {"volume": 6.36, "a": 0.644, "c": 0.861}, "volume_above_measured_percent": 21.5, "vCPU_hours": 0.97, "longest_run": "Our DFT code, BLYP single point (44 atoms, 8 k-points, spin-polarised): 71 s on 4 vCPUs (AMD EPYC)", "notes_on_the_results": {"notes": ["Its relaxation moved far from the starting structure, so its bonding may differ from the real crystal's."]}}, {"method": "PBE", "program": "VASP 6.6.1", "values": {"volume": 32.32, "a": 8.458, "c": 19.88}, "minus_measured": {"volume": 2.77, "a": 0.307, "c": 0.31}, "volume_above_measured_percent": 9.4}, {"method": "PBE", "program": "our DFT code", "values": {"volume": 32.37, "a": 8.465, "c": 19.877}, "minus_measured": {"volume": 2.82, "a": 0.314, "c": 0.307}, "volume_above_measured_percent": 9.5, "vCPU_hours": 0.86, "longest_run": "Our DFT code, PBE single point (44 atoms, 8 k-points, spin-polarised): 72 s on 4 vCPUs (AMD EPYC)"}, {"method": "PBEsol", "program": "our DFT code", "values": {"volume": 29.43, "a": 8.157, "c": 19.461}, "minus_measured": {"volume": -0.12, "a": 0.006, "c": -0.109}, "volume_above_measured_percent": -0.4, "vCPU_hours": 0.64, "longest_run": "Our DFT code, PBEsol single point (44 atoms, 8 k-points, spin-polarised): 71 s on 4 vCPUs (AMD EPYC)"}, {"method": "PBEsol", "program": "VASP 6.6.1", "values": {"volume": 29.44, "a": 8.158, "c": 19.465}, "minus_measured": {"volume": -0.11, "a": 0.007, "c": -0.105}, "volume_above_measured_percent": -0.4}, {"method": "revPBE", "program": "our DFT code", "caution": "Some of these results are doubtful; see the notes after them.", "values": {"volume": 35.53, "a": 8.807, "c": 20.153}, "minus_measured": {"volume": 5.98, "a": 0.656, "c": 0.583}, "volume_above_measured_percent": 20.2, "vCPU_hours": 0.67, "longest_run": "Our DFT code, revPBE single point (44 atoms, 8 k-points, spin-polarised): 72 s on 4 vCPUs (AMD EPYC)", "notes_on_the_results": {"notes": ["Its relaxation moved far from the starting structure, so its bonding may differ from the real crystal's."]}}, {"method": "RPBE", "program": "our DFT code", "caution": "Some of these results are doubtful; see the notes after them.", "values": {"volume": 36.29, "a": 8.884, "c": 20.235}, "minus_measured": {"volume": 6.74, "a": 0.733, "c": 0.665}, "volume_above_measured_percent": 22.8, "vCPU_hours": 0.9, "longest_run": "Our DFT code, RPBE single point (44 atoms, 8 k-points, spin-polarised): 71 s on 4 vCPUs (AMD EPYC)", "notes_on_the_results": {"notes": ["Its relaxation moved far from the starting structure, so its bonding may differ from the real crystal's."]}}], "GGAs with dispersion forces": [{"method": "BEEF-vdW", "program": "VASP 6.6.1", "values": {"volume": 32.73, "a": 8.482, "c": 20.017}, "minus_measured": {"volume": 3.18, "a": 0.331, "c": 0.447}, "volume_above_measured_percent": 10.8}, {"method": "optB86b-vdW", "program": "VASP 6.6.1", "values": {"volume": 29.71, "a": 8.155, "c": 19.657}, "minus_measured": {"volume": 0.16, "a": 0.004, "c": 0.087}, "volume_above_measured_percent": 0.5}, {"method": "optB88-vdW", "program": "VASP 6.6.1", "values": {"volume": 30.22, "a": 8.194, "c": 19.803}, "minus_measured": {"volume": 0.67, "a": 0.043, "c": 0.233}, "volume_above_measured_percent": 2.3}, {"method": "PBE+D3", "program": "our DFT code", "values": {"volume": 29.27, "a": 8.119, "c": 19.542}, "minus_measured": {"volume": -0.28, "a": -0.032, "c": -0.028}, "volume_above_measured_percent": -0.9, "vCPU_hours": 0.58, "longest_run": "Our DFT code, PBE+D3 single point (44 atoms, 8 k-points, spin-polarised): 71 s on 4 vCPUs (AMD EPYC)"}, {"method": "rev-vdW-DF2", "program": "VASP 6.6.1", "values": {"volume": 29.83, "a": 8.165, "c": 19.688}, "minus_measured": {"volume": 0.28, "a": 0.014, "c": 0.118}, "volume_above_measured_percent": 0.9}, {"method": "revPBE+D3", "program": "our DFT code", "values": {"volume": 28.74, "a": 8.062, "c": 19.457}, "minus_measured": {"volume": -0.81, "a": -0.089, "c": -0.113}, "volume_above_measured_percent": -2.7, "vCPU_hours": 0.71, "longest_run": "Our DFT code, revPBE+D3 single point (44 atoms, 8 k-points, spin-polarised): 72 s on 4 vCPUs (AMD EPYC)"}, {"method": "rVV10", "program": "VASP 6.6.1", "values": {"volume": 30.51, "a": 8.212, "c": 19.907}, "minus_measured": {"volume": 0.96, "a": 0.061, "c": 0.337}, "volume_above_measured_percent": 3.2}, {"method": "vdW-DF-cx", "program": "VASP 6.6.1", "values": {"volume": 29.43, "a": 8.138, "c": 19.549}, "minus_measured": {"volume": -0.12, "a": -0.013, "c": -0.021}, "volume_above_measured_percent": -0.4}, {"method": "vdW-DF2", "program": "VASP 6.6.1", "values": {"volume": 33.4, "a": 8.47, "c": 20.484}, "minus_measured": {"volume": 3.85, "a": 0.319, "c": 0.914}, "volume_above_measured_percent": 13.0}, {"method": "vdW-DF3-opt2", "program": "VASP 6.6.1", "values": {"volume": 29.46, "a": 8.123, "c": 19.646}, "minus_measured": {"volume": -0.09, "a": -0.028, "c": 0.076}, "volume_above_measured_percent": -0.3}], "meta-GGAs": [{"method": "LAK", "program": "VASP 6.6.1", "values": {"volume": 31.47, "a": 8.332, "c": 19.944}, "minus_measured": {"volume": 1.92, "a": 0.181, "c": 0.374}, "volume_above_measured_percent": 6.5}, {"method": "MS2", "program": "VASP 6.6.1", "values": {"volume": 30.57, "a": 8.27, "c": 19.667}, "minus_measured": {"volume": 1.02, "a": 0.119, "c": 0.097}, "volume_above_measured_percent": 3.5}, {"method": "r²SCAN", "program": "our DFT code", "values": {"volume": 30.78, "a": 8.292, "c": 19.7}, "minus_measured": {"volume": 1.23, "a": 0.141, "c": 0.13}, "volume_above_measured_percent": 4.2, "vCPU_hours": 1.1, "longest_run": "Our DFT code, r²SCAN single point with band energies (44 atoms, 8 k-points, bands at 34 k-points): 66 s on 16 vCPUs (AMD EPYC)"}, {"method": "r²SCAN", "program": "VASP 6.6.1", "values": {"volume": 30.76, "a": 8.29, "c": 19.695}, "minus_measured": {"volume": 1.21, "a": 0.139, "c": 0.125}, "volume_above_measured_percent": 4.1}, {"method": "r²SCAN+D3", "program": "our DFT code", "values": {"volume": 29.56, "a": 8.15, "c": 19.58}, "minus_measured": {"volume": 0.01, "a": -0.001, "c": 0.01}, "volume_above_measured_percent": 0.0, "vCPU_hours": 0.97, "longest_run": "Our DFT code, r²SCAN+D3 single point with band energies (44 atoms, 8 k-points, bands at 34 k-points): 55 s on 16 vCPUs (Intel Xeon)"}, {"method": "r²SCAN+D4", "program": "our DFT code", "values": {"volume": 29.98, "a": 8.199, "c": 19.623}, "minus_measured": {"volume": 0.43, "a": 0.048, "c": 0.053}, "volume_above_measured_percent": 1.4, "vCPU_hours": 0.98, "longest_run": "Our DFT code, r²SCAN+D4 single point with band energies (44 atoms, 8 k-points, bands at 47 k-points): 85 s on 16 vCPUs (AMD EPYC)"}, {"method": "r²SCAN+rVV10", "program": "our DFT code", "values": {"volume": 29.52, "a": 8.144, "c": 19.582}, "minus_measured": {"volume": -0.03, "a": -0.007, "c": 0.012}, "volume_above_measured_percent": -0.1, "vCPU_hours": 0.91, "longest_run": "Our DFT code, r²SCAN+rVV10 single point (44 atoms, 8 k-points, spin-polarised): 43 s on 16 vCPUs (AMD EPYC)"}, {"method": "SCAN", "program": "VASP 6.6.1", "values": {"volume": 30.31, "a": 8.247, "c": 19.61}, "minus_measured": {"volume": 0.76, "a": 0.096, "c": 0.04}, "volume_above_measured_percent": 2.6}], "hybrid functionals": [{"method": "B3LYP", "program": "our DFT code", "values": {"volume": 34.31, "a": 8.653, "c": 20.163}, "minus_measured": {"volume": 4.76, "a": 0.502, "c": 0.593}, "volume_above_measured_percent": 16.1, "vCPU_hours": 3.3, "longest_run": "Our DFT code, B3LYP relaxation (44 atoms, 4 k-points, 7 steps): 2.1 min on 32 vCPUs (Intel Xeon)"}, {"method": "HSE06", "program": "our DFT code", "values": {"volume": 31.69, "a": 8.403, "c": 19.748}, "minus_measured": {"volume": 2.14, "a": 0.252, "c": 0.178}, "volume_above_measured_percent": 7.2, "vCPU_hours": 3.4, "longest_run": "Our DFT code, HSE06 single point with band energies (44 atoms, 4 k-points, bands at 2 k-points): 97 s on 32 vCPUs (AMD EPYC)"}, {"method": "HSE06", "program": "VASP 6.6.1", "values": {"volume": 31.7, "a": 8.402, "c": 19.757}, "minus_measured": {"volume": 2.15, "a": 0.251, "c": 0.187}, "volume_above_measured_percent": 7.3}, {"method": "HSE06+D3", "program": "our DFT code", "values": {"volume": 28.14, "a": 7.992, "c": 19.387}, "minus_measured": {"volume": -1.41, "a": -0.159, "c": -0.183}, "volume_above_measured_percent": -4.8, "vCPU_hours": 2.4, "longest_run": "Our DFT code, r²SCAN+rVV10 single point with band energies (44 atoms, 8 k-points, bands at 15 k-points): 74 s on 16 vCPUs (AMD EPYC)"}, {"method": "HSEsol", "program": "our DFT code", "values": {"volume": 29.64, "a": 8.182, "c": 19.483}, "minus_measured": {"volume": 0.09, "a": 0.031, "c": -0.087}, "volume_above_measured_percent": 0.3, "vCPU_hours": 14, "longest_run": "Our DFT code, HSEsol relaxation (44 atoms, 4 k-points, 6 steps): 20 min on 32 vCPUs (AMD EPYC)"}, {"method": "PBE0", "program": "our DFT code", "values": {"volume": 31.55, "a": 8.388, "c": 19.731}, "minus_measured": {"volume": 2.0, "a": 0.237, "c": 0.161}, "volume_above_measured_percent": 6.8, "vCPU_hours": 2.9, "longest_run": "Our DFT code, PBE0 relaxation (44 atoms, 4 k-points, 6 steps): 2.2 min on 32 vCPUs (Intel Xeon)"}, {"method": "r²SCAN0", "program": "our DFT code", "values": {"volume": 30.59, "a": 8.278, "c": 19.64}, "minus_measured": {"volume": 1.04, "a": 0.127, "c": 0.07}, "volume_above_measured_percent": 3.5, "vCPU_hours": 2.7, "longest_run": "Our DFT code, r²SCAN0 relaxation (44 atoms, 4 k-points, 5 steps): 98 s on 32 vCPUs (AMD EPYC)"}, {"method": "r²SCANh", "program": "our DFT code", "values": {"volume": 30.72, "a": 8.29, "c": 19.669}, "minus_measured": {"volume": 1.17, "a": 0.139, "c": 0.099}, "volume_above_measured_percent": 4.0, "vCPU_hours": 3.0, "longest_run": "Our DFT code, r²SCAN single point with band energies (44 atoms, 8 k-points, bands at 47 k-points): 91 s on 16 vCPUs (Intel Xeon)"}]}, "without_a_value": [{"methods": ["r²SCAN in ABINIT"], "why": "It gave no result. Our own script stopped ABINIT's run of band energies, because its log had been silent for 30 minutes. But ABINIT logs only the first k-point of such a run, so it was probably still working. That is listed as an error, though the stop was ours."}, {"methods": ["revTPSS in VASP"], "why": "Our set-up doesn't run it."}, {"methods": ["r²SCAN-L in VASP"], "why": "Our set-up doesn't run it."}, {"methods": ["OFR2 in VASP"], "why": "Our set-up doesn't run it."}]}